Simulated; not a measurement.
{"formula": "GaP", "space_group": "F-43m", "property": "cell", "units": {"volume": "Å³ per atom", "a": "Å"}, "notes": ["The measured volume is a single paper's, mostly at room temperature, and other papers' can differ from it by 1 or 2%.", "A calculated cell leaves out zero-point and thermal expansion, unless its method names them.", "The starting structure is a measured one from the Crystallography Open Database, with 2 atoms in the primitive cell.", "A method without structure_from relaxed the crystal itself. Its time sums all of its runs on this crystal, with any search of magnetic orders. A method with structure_from starts from that ground state, whose runs its time leaves out, and so does one with relaxed_again_from, which then relaxes the crystal by its own method. Runs on elements and free atoms, which many crystals share, are mostly left out too. Machines differ, so like runs' times can differ severalfold. K-points are counted before symmetry."], "measured": [{"quantity": "volume", "value": 20.23, "conditions": "at an unlisted temperature", "source": "Wyckoff, Crystal Structures, volume 1, 1963; COD 9008846"}, {"quantity": "a", "value": 5.45, "conditions": "at an unlisted temperature", "source": "Wyckoff, Crystal Structures, volume 1, 1963; COD 9008846"}], "calculated": {"learned potentials": [{"method": "MACE-MPA-0 (a learned potential that was trained on PBE), at its own relaxed structure and not DFT's", "program": "UPET 0.3.1; MACE 0.3.16; ASE 3.30", "calculation": "a look by learned potentials", "values": {"volume": 20.88}, "minus_measured": {"volume": 0.65}, "vCPU_hours": 0.16, "longest_run": "The learned potentials MACE-MPA-0, PET-MAD, PET-OMat and PET-OMATPES, relaxation in each (8 atoms): 24 s on 4 vCPUs (AMD EPYC)", "time_is_shared_with": ["PET-MAD", "PET-OMATPES", "PET-OMat"]}, {"method": "PET-MAD (a learned potential that was trained on r²SCAN), at its own relaxed structure and not DFT's", "program": "UPET 0.3.1; MACE 0.3.16; ASE 3.30", "calculation": "a look by learned potentials", "values": {"volume": 20.22}, "minus_measured": {"volume": -0.01}, "vCPU_hours": 0.16, "longest_run": "The learned potentials MACE-MPA-0, PET-MAD, PET-OMat and PET-OMATPES, relaxation in each (8 atoms): 24 s on 4 vCPUs (AMD EPYC)", "time_is_shared_with": ["PET-OMATPES", "PET-OMat", "MACE-MPA-0"]}, {"method": "PET-OMat (a learned potential that was trained on PBE), at its own relaxed structure and not DFT's", "program": "UPET 0.3.1; MACE 0.3.16; ASE 3.30", "calculation": "a look by learned potentials", "values": {"volume": 20.87}, "minus_measured": {"volume": 0.64}, "vCPU_hours": 0.16, "longest_run": "The learned potentials MACE-MPA-0, PET-MAD, PET-OMat and PET-OMATPES, relaxation in each (8 atoms): 24 s on 4 vCPUs (AMD EPYC)", "time_is_shared_with": ["PET-MAD", "PET-OMATPES", "MACE-MPA-0"]}, {"method": "PET-OMATPES (a learned potential that was trained on r²SCAN), at its own relaxed structure and not DFT's", "program": "UPET 0.3.1; MACE 0.3.16; ASE 3.30", "calculation": "a look by learned potentials", "values": {"volume": 20.24}, "minus_measured": {"volume": 0.01}, "vCPU_hours": 0.16, "longest_run": "The learned potentials MACE-MPA-0, PET-MAD, PET-OMat and PET-OMATPES, relaxation in each (8 atoms): 24 s on 4 vCPUs (AMD EPYC)", "time_is_shared_with": ["PET-MAD", "PET-OMat", "MACE-MPA-0"]}], "the local density approximation": [{"method": "LDA", "program": "our DFT code", "values": {"volume": 19.59, "a": 5.391}, "minus_measured": {"volume": -0.64, "a": -0.059}, "volume_above_measured_percent": -3.2, "vCPU_hours": 0.0078, "longest_run": "Our DFT code, LDA relaxation (2 atoms, 6×6×6 k-mesh, 4 steps): 2 s on 4 vCPUs (Intel Xeon)"}], "GGAs": [{"method": "AM05", "program": "VASP 6.6.1", "values": {"volume": 20.21, "a": 5.448}, "minus_measured": {"volume": -0.02, "a": -0.002}, "volume_above_measured_percent": -0.1}, {"method": "BLYP", "program": "our DFT code", "values": {"volume": 21.92, "a": 5.597}, "minus_measured": {"volume": 1.69, "a": 0.147}, "volume_above_measured_percent": 8.3, "vCPU_hours": 0.0089, "longest_run": "Our DFT code, BLYP relaxation (2 atoms, 6×6×6 k-mesh, 5 steps): 3 s on 4 vCPUs (Intel Xeon)"}, {"method": "PBE", "program": "VASP 6.6.1", "values": {"volume": 20.89, "a": 5.508}, "minus_measured": {"volume": 0.66, "a": 0.058}, "volume_above_measured_percent": 3.3}, {"method": "PBE", "program": "our DFT code", "values": {"volume": 20.87, "a": 5.506}, "minus_measured": {"volume": 0.64, "a": 0.056}, "volume_above_measured_percent": 3.1, "vCPU_hours": 0.023, "longest_run": "Our DFT code, PBE single point (2 atoms, 6×6×6 k-mesh, spin-polarised): 6 s on 4 vCPUs (Intel Xeon)"}, {"method": "PBEsol", "program": "our DFT code", "values": {"volume": 20.11, "a": 5.439}, "minus_measured": {"volume": -0.12, "a": -0.011}, "volume_above_measured_percent": -0.6, "vCPU_hours": 0.01, "longest_run": "Our DFT code, PBEsol single point with band energies (2 atoms, 6×6×6 k-mesh, bands at 68 k-points): 3 s on 4 vCPUs (Intel Xeon)"}, {"method": "PBEsol", "program": "VASP 6.6.1", "values": {"volume": 20.16, "a": 5.443}, "minus_measured": {"volume": -0.07, "a": -0.007}, "volume_above_measured_percent": -0.4}, {"method": "revPBE", "program": "our DFT code", "values": {"volume": 21.27, "a": 5.542}, "minus_measured": {"volume": 1.04, "a": 0.092}, "volume_above_measured_percent": 5.1, "vCPU_hours": 0.0078, "longest_run": "Our DFT code, revPBE relaxation (2 atoms, 6×6×6 k-mesh, 5 steps): 3 s on 4 vCPUs (Intel Xeon)"}, {"method": "RPBE", "program": "our DFT code", "values": {"volume": 21.43, "a": 5.555}, "minus_measured": {"volume": 1.2, "a": 0.105}, "volume_above_measured_percent": 5.9, "vCPU_hours": 0.0089, "longest_run": "Our DFT code, RPBE relaxation (2 atoms, 6×6×6 k-mesh, 5 steps): 3 s on 4 vCPUs (Intel Xeon)"}, {"method": "PBEsol, at 300 K with vibrations, on the crystal relaxed again in that", "program": "Our DFT code; the learned potential PET-OMAD; the learned potential PET-MAD; the learned potential PET-OMat", "relaxed_again_from": "r²SCAN", "calculation": "quasi-harmonic phonons", "notes": ["Learned potentials only chose its wavevectors and screened its stability."], "values": {"volume": 20.25}, "details": {"volume": "and 20.11 without them"}, "minus_measured": {"volume": 0.02}, "vCPU_hours": 0.9, "longest_run": "Our DFT code, PBEsol single point (12 atoms, 112 k-points): 32 s on 4 vCPUs (Intel Xeon)"}], "GGAs with dispersion forces": [{"method": "BEEF-vdW", "program": "VASP 6.6.1", "values": {"volume": 21.1, "a": 5.526}, "minus_measured": {"volume": 0.87, "a": 0.076}, "volume_above_measured_percent": 4.3}, {"method": "optB86b-vdW", "program": "VASP 6.6.1", "values": {"volume": 20.55, "a": 5.478}, "minus_measured": {"volume": 0.32, "a": 0.028}, "volume_above_measured_percent": 1.5}, {"method": "optB88-vdW", "program": "VASP 6.6.1", "values": {"volume": 20.86, "a": 5.506}, "minus_measured": {"volume": 0.63, "a": 0.056}, "volume_above_measured_percent": 3.1}, {"method": "PBE+D3", "program": "our DFT code", "values": {"volume": 20.19, "a": 5.446}, "minus_measured": {"volume": -0.04, "a": -0.004}, "volume_above_measured_percent": -0.2, "vCPU_hours": 0.028, "longest_run": "Our DFT code, PBE+D3 single point (2 atoms, 6×6×6 k-mesh, spin-polarised): 6 s on 4 vCPUs (Intel Xeon)"}, {"method": "rev-vdW-DF2", "program": "VASP 6.6.1", "values": {"volume": 20.62, "a": 5.484}, "minus_measured": {"volume": 0.39, "a": 0.034}, "volume_above_measured_percent": 1.9}, {"method": "revPBE+D3", "program": "our DFT code", "values": {"volume": 19.91, "a": 5.42}, "minus_measured": {"volume": -0.32, "a": -0.03}, "volume_above_measured_percent": -1.6, "vCPU_hours": 0.01, "longest_run": "Our DFT code, revPBE+D3 relaxation (2 atoms, 6×6×6 k-mesh, 4 steps): 3 s on 4 vCPUs (Intel Xeon)"}, {"method": "rVV10", "program": "VASP 6.6.1", "values": {"volume": 21.12, "a": 5.528}, "minus_measured": {"volume": 0.89, "a": 0.078}, "volume_above_measured_percent": 4.4}, {"method": "vdW-DF-cx", "program": "VASP 6.6.1", "values": {"volume": 20.31, "a": 5.457}, "minus_measured": {"volume": 0.08, "a": 0.007}, "volume_above_measured_percent": 0.4}, {"method": "vdW-DF2", "program": "VASP 6.6.1", "values": {"volume": 22.34, "a": 5.633}, "minus_measured": {"volume": 2.11, "a": 0.183}, "volume_above_measured_percent": 10.4}, {"method": "vdW-DF3-opt2", "program": "VASP 6.6.1", "values": {"volume": 20.53, "a": 5.476}, "minus_measured": {"volume": 0.3, "a": 0.026}, "volume_above_measured_percent": 1.5}], "meta-GGAs": [{"method": "LAK", "program": "VASP 6.6.1", "values": {"volume": 20.98, "a": 5.516}, "minus_measured": {"volume": 0.75, "a": 0.066}, "volume_above_measured_percent": 3.7}, {"method": "MS2", "program": "VASP 6.6.1", "values": {"volume": 20.33, "a": 5.459}, "minus_measured": {"volume": 0.1, "a": 0.009}, "volume_above_measured_percent": 0.5}, {"method": "OFR2", "program": "VASP 6.6.1", "values": {"volume": 20.11, "a": 5.439}, "minus_measured": {"volume": -0.12, "a": -0.011}, "volume_above_measured_percent": -0.6}, {"method": "revTPSS", "program": "VASP 6.6.1", "values": {"volume": 20.45, "a": 5.469}, "minus_measured": {"volume": 0.22, "a": 0.019}, "volume_above_measured_percent": 1.1}, {"method": "r²SCAN", "program": "our DFT code", "values": {"volume": 20.25, "a": 5.451}, "minus_measured": {"volume": 0.02, "a": 0.001}, "volume_above_measured_percent": 0.1, "vCPU_hours": 0.013, "longest_run": "Our DFT code, r²SCAN relaxation (2 atoms, 6×6×6 k-mesh, 3 steps): 3 s on 4 vCPUs (Intel Xeon)"}, {"method": "r²SCAN", "program": "VASP 6.6.1", "values": {"volume": 20.29, "a": 5.455}, "minus_measured": {"volume": 0.06, "a": 0.005}, "volume_above_measured_percent": 0.3}, {"method": "r²SCAN", "program": "ABINIT 10.8.3", "values": {"volume": 20.23, "a": 5.45}, "minus_measured": {"volume": 0.0, "a": 0.0}, "volume_above_measured_percent": 0.0}, {"method": "r²SCAN+D3", "program": "our DFT code", "values": {"volume": 19.99, "a": 5.428}, "minus_measured": {"volume": -0.24, "a": -0.022}, "volume_above_measured_percent": -1.2, "vCPU_hours": 0.014, "longest_run": "Our DFT code, r²SCAN+D3 relaxation (2 atoms, 6×6×6 k-mesh, 4 steps): 4 s on 4 vCPUs (Intel Xeon)"}, {"method": "r²SCAN+D4", "program": "our DFT code", "values": {"volume": 20.02, "a": 5.431}, "minus_measured": {"volume": -0.21, "a": -0.019}, "volume_above_measured_percent": -1.1, "vCPU_hours": 0.012, "longest_run": "Our DFT code, r²SCAN+D4 relaxation (2 atoms, 6×6×6 k-mesh, 4 steps): 4 s on 4 vCPUs (Intel Xeon)"}, {"method": "r²SCAN+rVV10", "program": "our DFT code", "values": {"volume": 20.09, "a": 5.437}, "minus_measured": {"volume": -0.14, "a": -0.013}, "volume_above_measured_percent": -0.7, "vCPU_hours": 0.028, "longest_run": "Our DFT code, r²SCAN+rVV10 single point with band energies (2 atoms, 6×6×6 k-mesh, bands at 68 k-points): 7 s on 4 vCPUs (Intel Xeon)"}, {"method": "r²SCAN-L", "program": "VASP 6.6.1", "values": {"volume": 20.33, "a": 5.458}, "minus_measured": {"volume": 0.1, "a": 0.008}, "volume_above_measured_percent": 0.5}, {"method": "SCAN", "program": "VASP 6.6.1", "values": {"volume": 20.17, "a": 5.444}, "minus_measured": {"volume": -0.06, "a": -0.006}, "volume_above_measured_percent": -0.3}, {"method": "r²SCAN, at 300 K with vibrations", "program": "Our DFT code; the learned potential PET-OMAD; the learned potential PET-MAD; the learned potential PET-OMat", "structure_from": "r²SCAN", "calculation": "quasi-harmonic phonons", "notes": ["Learned potentials only chose its wavevectors and screened its stability."], "values": {"volume": 20.39}, "details": {"volume": "and 20.25 without them"}, "minus_measured": {"volume": 0.16}, "vCPU_hours": 2.2, "longest_run": "Our DFT code, r²SCAN single point (12 atoms, 108 k-points, 535 eV cutoff): 62 s on 4 vCPUs (Intel Xeon)"}], "hybrid functionals": [{"method": "B3LYP", "program": "our DFT code", "values": {"volume": 21.15, "a": 5.531}, "minus_measured": {"volume": 0.92, "a": 0.081}, "volume_above_measured_percent": 4.5, "vCPU_hours": 0.13, "longest_run": "Our DFT code, B3LYP relaxation (2 atoms, 5×5×5 k-mesh, 4 steps): 17 s on 16 vCPUs (Intel Xeon)"}, {"method": "HSE06", "program": "our DFT code", "values": {"volume": 20.43, "a": 5.467}, "minus_measured": {"volume": 0.2, "a": 0.017}, "volume_above_measured_percent": 1.0, "vCPU_hours": 0.077, "longest_run": "Our DFT code, HSE06 relaxation (2 atoms, 5×5×5 k-mesh, 4 steps): 10 s on 16 vCPUs (Intel Xeon)"}, {"method": "HSE06", "program": "VASP 6.6.1", "values": {"volume": 20.4, "a": 5.464}, "minus_measured": {"volume": 0.17, "a": 0.014}, "volume_above_measured_percent": 0.8}, {"method": "HSE06+D3", "program": "our DFT code", "values": {"volume": 19.74, "a": 5.405}, "minus_measured": {"volume": -0.49, "a": -0.045}, "volume_above_measured_percent": -2.4, "vCPU_hours": 0.14, "longest_run": "Our DFT code, HSE06+D3 relaxation (2 atoms, 5×5×5 k-mesh, 4 steps): 19 s on 16 vCPUs (Intel Xeon)"}, {"method": "HSEsol", "program": "our DFT code", "values": {"volume": 19.94, "a": 5.424}, "minus_measured": {"volume": -0.29, "a": -0.026}, "volume_above_measured_percent": -1.5, "vCPU_hours": 0.47, "longest_run": "Our DFT code, HSEsol relaxation (2 atoms, 5×5×5 k-mesh, 4 steps): 88 s on 16 vCPUs (Intel Xeon)"}, {"method": "PBE0", "program": "our DFT code", "values": {"volume": 20.37, "a": 5.462}, "minus_measured": {"volume": 0.14, "a": 0.012}, "volume_above_measured_percent": 0.7, "vCPU_hours": 0.079, "longest_run": "Our DFT code, PBE0 relaxation (2 atoms, 5×5×5 k-mesh, 4 steps): 9 s on 16 vCPUs (Intel Xeon)"}, {"method": "r²SCAN0", "program": "our DFT code", "values": {"volume": 20.08, "a": 5.436}, "minus_measured": {"volume": -0.15, "a": -0.014}, "volume_above_measured_percent": -0.8, "vCPU_hours": 0.15, "longest_run": "Our DFT code, r²SCAN0 relaxation (2 atoms, 5×5×5 k-mesh, 4 steps): 18 s on 16 vCPUs (Intel Xeon)"}, {"method": "r²SCANh", "program": "our DFT code", "values": {"volume": 20.21, "a": 5.448}, "minus_measured": {"volume": -0.02, "a": -0.002}, "volume_above_measured_percent": -0.1, "vCPU_hours": 0.42, "longest_run": "Our DFT code, r²SCANh relaxation (2 atoms, 5×5×5 k-mesh, 3 steps): 68 s on 16 vCPUs (Intel Xeon)"}], "quantum Monte Carlo and coupled clusters": [{"method": "AFQMC", "program": "Our DFT code; VASP 6.6.1", "structure_from": "r²SCAN", "calculation": "AFQMC on the volume", "qualified_as": {"volume": "in a supercell of 8 atoms, carried to the infinite crystal by the RPA"}, "uncertainty_of_the_calculation": {"volume": 0.21}, "notes": ["Our DFT code calculated the energy by auxiliary-field quantum Monte Carlo (AFQMC) at 18.32, 20.25 and 22.38 Å³ per atom, in a supercell of 8 atoms at one k-point, with a basis made from PBEsol's orbitals. VASP carried it to the infinite crystal by the random-phase approximation (RPA) on Hartree–Fock orbitals."], "values": {"volume": 20.11}, "minus_measured": {"volume": -0.12}}]}}